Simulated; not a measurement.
{"formula": "Ca5(BO3)3F", "space_group": "Cm", "property": "cell", "units": {"volume": "Å³ per atom", "a": "Å", "b": "Å", "c": "Å", "β": "degrees"}, "notes": ["The measured volume is a single paper's, mostly at room temperature, and other papers' can differ from it by 1 or 2%.", "A calculated cell leaves out zero-point and thermal expansion, unless its method names them.", "The starting structure is a measured one from the Crystallography Open Database, with 18 atoms in the primitive cell.", "The measured cell has been carried to the calculated one's setting, which needn't be its paper's.", "A method without structure_from relaxed the crystal itself. Its time sums all of its runs on this crystal, with any search of magnetic orders. A method with structure_from starts from that ground state, whose runs its time leaves out, and so does one with relaxed_again_from, which then relaxes the crystal by its own method. Runs on elements and free atoms, which many crystals share, are mostly left out too. Machines differ, so like runs' times can differ severalfold. K-points are counted before symmetry."], "measured": [{"quantity": "volume", "value": 12.59, "conditions": "at an unlisted temperature", "source": "Acta Crystallographica C 45, 1861, 1989; COD 2018872"}, {"quantity": "a", "value": 8.129, "conditions": "at an unlisted temperature", "source": "Acta Crystallographica C 45, 1861, 1989; COD 2018872"}, {"quantity": "b", "value": 16.051, "conditions": "at an unlisted temperature", "source": "Acta Crystallographica C 45, 1861, 1989; COD 2018872"}, {"quantity": "c", "value": 3.539, "conditions": "at an unlisted temperature", "source": "Acta Crystallographica C 45, 1861, 1989; COD 2018872"}, {"quantity": "β", "value": 100.94, "conditions": "at an unlisted temperature", "source": "Acta Crystallographica C 45, 1861, 1989; COD 2018872"}], "calculated": {"the local density approximation": [{"method": "LDA", "program": "our DFT code", "values": {"volume": 11.93, "a": 8, "b": 15.774, "c": 3.463, "β": 100.55}, "minus_measured": {"volume": -0.66, "a": -0.129, "b": -0.277, "c": -0.076, "β": -0.39}, "volume_above_measured_percent": -5.2, "vCPU_hours": 0.21, "longest_run": "Our DFT code, LDA single point with band energies (18 atoms, 48 k-points, bands at 96 k-points): 33 s on 16 vCPUs (Intel Xeon)"}], "GGAs": [{"method": "AM05", "program": "VASP 6.6.1", "values": {"volume": 12.57, "a": 8.118, "b": 16.062, "c": 3.531, "β": 100.64}, "minus_measured": {"volume": -0.02, "a": -0.011, "b": 0.011, "c": -0.008, "β": -0.3}, "volume_above_measured_percent": -0.2}, {"method": "BLYP", "program": "our DFT code", "values": {"volume": 13.23, "a": 8.246, "b": 16.357, "c": 3.596, "β": 100.77}, "minus_measured": {"volume": 0.64, "a": 0.117, "b": 0.306, "c": 0.057, "β": -0.17}, "volume_above_measured_percent": 5.1, "vCPU_hours": 0.13, "longest_run": "Our DFT code, BLYP single point (18 atoms, 180 k-points): 22 s on 4 vCPUs (AMD EPYC)"}, {"method": "PBE", "program": "VASP 6.6.1", "values": {"volume": 12.91, "a": 8.182, "b": 16.205, "c": 3.567, "β": 100.79}, "minus_measured": {"volume": 0.32, "a": 0.053, "b": 0.154, "c": 0.028, "β": -0.15}, "volume_above_measured_percent": 2.5}, {"method": "PBE", "program": "our DFT code", "values": {"volume": 12.93, "a": 8.186, "b": 16.214, "c": 3.569, "β": 100.76}, "minus_measured": {"volume": 0.34, "a": 0.057, "b": 0.163, "c": 0.03, "β": -0.18}, "volume_above_measured_percent": 2.7, "vCPU_hours": 0.11, "longest_run": "Our DFT code, PBE single point (18 atoms, 180 k-points): 20 s on 4 vCPUs (AMD EPYC)"}, {"method": "PBEsol", "program": "our DFT code", "values": {"volume": 12.43, "a": 8.095, "b": 15.995, "c": 3.517, "β": 100.64}, "minus_measured": {"volume": -0.16, "a": -0.034, "b": -0.056, "c": -0.022, "β": -0.3}, "volume_above_measured_percent": -1.3, "vCPU_hours": 0.11, "longest_run": "Our DFT code, PBEsol single point (18 atoms, 48 k-points, spin-polarised): 20 s on 4 vCPUs (AMD EPYC)"}, {"method": "PBEsol", "program": "VASP 6.6.1", "values": {"volume": 12.41, "a": 8.091, "b": 15.992, "c": 3.514, "β": 100.61}, "minus_measured": {"volume": -0.18, "a": -0.038, "b": -0.059, "c": -0.025, "β": -0.33}, "volume_above_measured_percent": -1.4}, {"method": "revPBE", "program": "our DFT code", "values": {"volume": 13.33, "a": 8.258, "b": 16.384, "c": 3.612, "β": 100.88}, "minus_measured": {"volume": 0.74, "a": 0.129, "b": 0.333, "c": 0.073, "β": -0.06}, "volume_above_measured_percent": 5.9, "vCPU_hours": 0.12, "longest_run": "Our DFT code, revPBE single point (18 atoms, 180 k-points): 21 s on 4 vCPUs (AMD EPYC)"}, {"method": "RPBE", "program": "our DFT code", "values": {"volume": 13.46, "a": 8.281, "b": 16.437, "c": 3.627, "β": 100.94}, "minus_measured": {"volume": 0.87, "a": 0.152, "b": 0.386, "c": 0.088, "β": 0.0}, "volume_above_measured_percent": 6.9, "vCPU_hours": 0.16, "longest_run": "Our DFT code, RPBE single point (18 atoms, 48 k-points, spin-polarised): 23 s on 4 vCPUs (AMD EPYC)"}], "GGAs with dispersion forces": [{"method": "BEEF-vdW", "program": "VASP 6.6.1", "values": {"volume": 13.1, "a": 8.217, "b": 16.295, "c": 3.585, "β": 100.8}, "minus_measured": {"volume": 0.51, "a": 0.088, "b": 0.244, "c": 0.046, "β": -0.14}, "volume_above_measured_percent": 4.0}, {"method": "optB86b-vdW", "program": "VASP 6.6.1", "values": {"volume": 12.56, "a": 8.124, "b": 16.063, "c": 3.524, "β": 100.64}, "minus_measured": {"volume": -0.03, "a": -0.005, "b": 0.012, "c": -0.015, "β": -0.3}, "volume_above_measured_percent": -0.3}, {"method": "optB88-vdW", "program": "VASP 6.6.1", "values": {"volume": 12.61, "a": 8.135, "b": 16.09, "c": 3.528, "β": 100.64}, "minus_measured": {"volume": 0.02, "a": 0.006, "b": 0.039, "c": -0.011, "β": -0.3}, "volume_above_measured_percent": 0.1}, {"method": "PBE+D3", "program": "our DFT code", "values": {"volume": 12.6, "a": 8.129, "b": 16.077, "c": 3.533, "β": 100.7}, "minus_measured": {"volume": 0.01, "a": 0.0, "b": 0.026, "c": -0.006, "β": -0.24}, "volume_above_measured_percent": 0.1, "vCPU_hours": 0.1, "longest_run": "Our DFT code, PBE+D3 single point (18 atoms, 192 k-points): 20 s on 4 vCPUs (AMD EPYC)"}, {"method": "rev-vdW-DF2", "program": "VASP 6.6.1", "values": {"volume": 12.59, "a": 8.131, "b": 16.08, "c": 3.528, "β": 100.64}, "minus_measured": {"volume": 0.0, "a": 0.002, "b": 0.029, "c": -0.011, "β": -0.3}, "volume_above_measured_percent": 0.0}, {"method": "revPBE+D3", "program": "our DFT code", "values": {"volume": 12.67, "a": 8.147, "b": 16.115, "c": 3.536, "β": 100.67}, "minus_measured": {"volume": 0.08, "a": 0.018, "b": 0.064, "c": -0.003, "β": -0.27}, "volume_above_measured_percent": 0.6, "vCPU_hours": 0.13, "longest_run": "Our DFT code, revPBE+D3 single point (18 atoms, 192 k-points): 20 s on 4 vCPUs (AMD EPYC)"}, {"method": "rVV10", "program": "VASP 6.6.1", "values": {"volume": 12.74, "a": 8.163, "b": 16.145, "c": 3.542, "β": 100.65}, "minus_measured": {"volume": 0.15, "a": 0.034, "b": 0.094, "c": 0.003, "β": -0.29}, "volume_above_measured_percent": 1.2}, {"method": "vdW-DF-cx", "program": "VASP 6.6.1", "values": {"volume": 12.51, "a": 8.116, "b": 16.042, "c": 3.52, "β": 100.61}, "minus_measured": {"volume": -0.08, "a": -0.013, "b": -0.009, "c": -0.019, "β": -0.33}, "volume_above_measured_percent": -0.6}, {"method": "vdW-DF2", "program": "VASP 6.6.1", "values": {"volume": 13.19, "a": 8.252, "b": 16.347, "c": 3.584, "β": 100.7}, "minus_measured": {"volume": 0.6, "a": 0.123, "b": 0.296, "c": 0.045, "β": -0.24}, "volume_above_measured_percent": 4.8}, {"method": "vdW-DF3-opt2", "program": "VASP 6.6.1", "values": {"volume": 12.5, "a": 8.114, "b": 16.041, "c": 3.518, "β": 100.62}, "minus_measured": {"volume": -0.09, "a": -0.015, "b": -0.01, "c": -0.021, "β": -0.32}, "volume_above_measured_percent": -0.7}], "meta-GGAs": [{"method": "LAK", "program": "VASP 6.6.1", "values": {"volume": 12.67, "a": 8.143, "b": 16.089, "c": 3.545, "β": 100.76}, "minus_measured": {"volume": 0.08, "a": 0.014, "b": 0.038, "c": 0.006, "β": -0.18}, "volume_above_measured_percent": 0.6}, {"method": "MS2", "program": "VASP 6.6.1", "values": {"volume": 12.58, "a": 8.123, "b": 16.043, "c": 3.539, "β": 100.81}, "minus_measured": {"volume": -0.01, "a": -0.006, "b": -0.008, "c": 0.0, "β": -0.13}, "volume_above_measured_percent": -0.1}, {"method": "revTPSS", "program": "VASP 6.6.1", "values": {"volume": 12.7, "a": 8.148, "b": 16.099, "c": 3.547, "β": 100.78}, "minus_measured": {"volume": 0.11, "a": 0.019, "b": 0.048, "c": 0.008, "β": -0.16}, "volume_above_measured_percent": 0.8}, {"method": "r²SCAN", "program": "our DFT code", "values": {"volume": 12.56, "a": 8.122, "b": 16.041, "c": 3.534, "β": 100.77}, "minus_measured": {"volume": -0.03, "a": -0.007, "b": -0.01, "c": -0.005, "β": -0.17}, "volume_above_measured_percent": -0.2, "vCPU_hours": 0.31, "longest_run": "Our DFT code, r²SCAN single point with band energies (18 atoms, 48 k-points, bands at 94 k-points): 40 s on 16 vCPUs (Intel Xeon)"}, {"method": "r²SCAN", "program": "VASP 6.6.1", "values": {"volume": 12.54, "a": 8.118, "b": 16.031, "c": 3.531, "β": 100.79}, "minus_measured": {"volume": -0.05, "a": -0.011, "b": -0.02, "c": -0.008, "β": -0.15}, "volume_above_measured_percent": -0.4}, {"method": "r²SCAN", "program": "ABINIT 10.8.3", "values": {"volume": 12.56, "a": 8.124, "b": 16.043, "c": 3.532, "β": 100.75}, "minus_measured": {"volume": -0.03, "a": -0.005, "b": -0.008, "c": -0.007, "β": -0.19}, "volume_above_measured_percent": -0.3}, {"method": "r²SCAN+D3", "program": "our DFT code", "values": {"volume": 12.42, "a": 8.097, "b": 15.979, "c": 3.518, "β": 100.76}, "minus_measured": {"volume": -0.17, "a": -0.032, "b": -0.072, "c": -0.021, "β": -0.18}, "volume_above_measured_percent": -1.4, "vCPU_hours": 0.2, "longest_run": "Our DFT code, r²SCAN+D3 single point (18 atoms, 48 k-points, spin-polarised): 19 s on 4 vCPUs (AMD EPYC)"}, {"method": "r²SCAN+D4", "program": "our DFT code", "values": {"volume": 12.47, "a": 8.102, "b": 15.997, "c": 3.525, "β": 100.77}, "minus_measured": {"volume": -0.12, "a": -0.027, "b": -0.054, "c": -0.014, "β": -0.17}, "volume_above_measured_percent": -1.0, "vCPU_hours": 0.16, "longest_run": "Our DFT code, r²SCAN+D4 single point (18 atoms, 48 k-points, spin-polarised): 19 s on 4 vCPUs (AMD EPYC)"}, {"method": "r²SCAN+rVV10", "program": "our DFT code", "values": {"volume": 12.43, "a": 8.098, "b": 15.981, "c": 3.519, "β": 100.75}, "minus_measured": {"volume": -0.16, "a": -0.031, "b": -0.07, "c": -0.02, "β": -0.19}, "volume_above_measured_percent": -1.3, "vCPU_hours": 0.24, "longest_run": "Our DFT code, r²SCAN+rVV10 single point (18 atoms, 192 k-points): 16 s on 16 vCPUs (Intel Xeon)"}, {"method": "SCAN", "program": "VASP 6.6.1", "values": {"volume": 12.46, "a": 8.098, "b": 15.997, "c": 3.523, "β": 100.7}, "minus_measured": {"volume": -0.13, "a": -0.031, "b": -0.054, "c": -0.016, "β": -0.24}, "volume_above_measured_percent": -1.1}], "hybrid functionals": [{"method": "B3LYP", "program": "our DFT code", "values": {"volume": 12.91, "a": 8.183, "b": 16.208, "c": 3.566, "β": 100.78}, "minus_measured": {"volume": 0.32, "a": 0.054, "b": 0.157, "c": 0.027, "β": -0.16}, "volume_above_measured_percent": 2.5, "vCPU_hours": 0.42, "longest_run": "Our DFT code, B3LYP relaxation (18 atoms, 15 k-points, 6 steps): 30 s on 16 vCPUs (Intel Xeon)"}, {"method": "HSE06", "program": "our DFT code", "values": {"volume": 12.66, "a": 8.136, "b": 16.087, "c": 3.545, "β": 100.8}, "minus_measured": {"volume": 0.07, "a": 0.007, "b": 0.036, "c": 0.006, "β": -0.14}, "volume_above_measured_percent": 0.5, "vCPU_hours": 0.46, "longest_run": "Our DFT code, HSE06 relaxation (18 atoms, 15 k-points, 5 steps): 29 s on 16 vCPUs (Intel Xeon)"}, {"method": "HSE06", "program": "VASP 6.6.1", "values": {"volume": 12.63, "a": 8.131, "b": 16.078, "c": 3.541, "β": 100.79}, "minus_measured": {"volume": 0.04, "a": 0.002, "b": 0.027, "c": 0.002, "β": -0.15}, "volume_above_measured_percent": 0.3}, {"method": "HSE06+D3", "program": "our DFT code", "values": {"volume": 12.3, "a": 8.073, "b": 15.93, "c": 3.503, "β": 100.72}, "minus_measured": {"volume": -0.29, "a": -0.056, "b": -0.121, "c": -0.036, "β": -0.22}, "volume_above_measured_percent": -2.4, "vCPU_hours": 0.53, "longest_run": "Our DFT code, HSE06+D3 relaxation (18 atoms, 15 k-points, 5 steps): 32 s on 16 vCPUs (Intel Xeon)"}, {"method": "HSEsol", "program": "our DFT code", "values": {"volume": 12.3, "a": 8.067, "b": 15.931, "c": 3.506, "β": 100.72}, "minus_measured": {"volume": -0.29, "a": -0.062, "b": -0.12, "c": -0.033, "β": -0.22}, "volume_above_measured_percent": -2.4, "vCPU_hours": 1.1, "longest_run": "Our DFT code, HSEsol relaxation (18 atoms, 15 k-points, 5 steps): 2.2 min on 16 vCPUs (Intel Xeon)"}, {"method": "PBE0", "program": "our DFT code", "values": {"volume": 12.65, "a": 8.134, "b": 16.081, "c": 3.543, "β": 100.79}, "minus_measured": {"volume": 0.06, "a": 0.005, "b": 0.03, "c": 0.004, "β": -0.15}, "volume_above_measured_percent": 0.4, "vCPU_hours": 0.44, "longest_run": "Our DFT code, PBE0 relaxation (18 atoms, 15 k-points, 5 steps): 32 s on 16 vCPUs (AMD EPYC)"}, {"method": "r²SCAN0", "program": "our DFT code", "values": {"volume": 12.44, "a": 8.098, "b": 15.981, "c": 3.523, "β": 100.8}, "minus_measured": {"volume": -0.15, "a": -0.031, "b": -0.07, "c": -0.016, "β": -0.14}, "volume_above_measured_percent": -1.2, "vCPU_hours": 0.54, "longest_run": "Our DFT code, r²SCAN0 relaxation (18 atoms, 15 k-points, 5 steps): 30 s on 16 vCPUs (Intel Xeon)"}, {"method": "r²SCANh", "program": "our DFT code", "values": {"volume": 12.51, "a": 8.111, "b": 16.02, "c": 3.529, "β": 100.77}, "minus_measured": {"volume": -0.08, "a": -0.018, "b": -0.031, "c": -0.01, "β": -0.17}, "volume_above_measured_percent": -0.6, "vCPU_hours": 0.45, "longest_run": "Our DFT code, r²SCAN single point (18 atoms, 48 k-points, spin-polarised): 28 s on 4 vCPUs (AMD EPYC)"}]}, "without_a_value": [{"methods": ["r²SCAN-L in VASP"], "why": "Our set-up doesn't run it."}, {"methods": ["OFR2 in VASP"], "why": "Our set-up doesn't run it."}]}